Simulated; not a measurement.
{"formula": "Tl2O3", "space_group": "Ia-3", "property": "cell", "units": {"volume": "Å³ per atom", "a": "Å"}, "notes": ["The measured volume is a single paper's, mostly at room temperature, and other papers' can differ from it by 1 or 2%.", "A calculated cell leaves out zero-point and thermal expansion, unless its method names them.", "The starting structure is a measured one from the Crystallography Open Database, with 40 atoms in the primitive cell.", "A method without structure_from relaxed the crystal itself. Its time sums all of its runs on this crystal, with any search of magnetic orders. A method with structure_from starts from that ground state, whose runs its time leaves out, and so does one with relaxed_again_from, which then relaxes the crystal by its own method. Runs on elements and free atoms, which many crystals share, are mostly left out too. Machines differ, so like runs' times can differ severalfold. K-points are counted before symmetry."], "measured": [{"quantity": "volume", "value": 14.62, "conditions": "at an unlisted temperature", "source": "Berastegui et al., Solid State Sciences 6, 433, 2004; COD 1535188"}, {"quantity": "a", "value": 10.536, "conditions": "at an unlisted temperature", "source": "Berastegui et al., Solid State Sciences 6, 433, 2004; COD 1535188"}], "calculated": {"the local density approximation": [{"method": "LDA", "program": "our DFT code", "values": {"volume": 14.42, "a": 10.489}, "minus_measured": {"volume": -0.2, "a": -0.047}, "volume_above_measured_percent": -1.3, "vCPU_hours": 0.52, "longest_run": "Our DFT code, LDA single point with band energies (40 atoms, 5×5×5 k-mesh, bands at 90 k-points): 29 s on 16 vCPUs (Intel Xeon)"}], "GGAs": [{"method": "AM05", "program": "VASP 6.6.1", "values": {"volume": 14.99, "a": 10.625}, "minus_measured": {"volume": 0.37, "a": 0.089}, "volume_above_measured_percent": 2.6}, {"method": "BLYP", "program": "our DFT code", "values": {"volume": 16.29, "a": 10.923}, "minus_measured": {"volume": 1.67, "a": 0.387}, "volume_above_measured_percent": 11.4, "vCPU_hours": 0.34, "longest_run": "Our DFT code, BLYP single point with band energies (40 atoms, 5×5×5 k-mesh, bands at 38 k-points): 19 s on 16 vCPUs (AMD EPYC)"}, {"method": "PBE", "program": "VASP 6.6.1", "values": {"volume": 15.61, "a": 10.769}, "minus_measured": {"volume": 0.99, "a": 0.233}, "volume_above_measured_percent": 6.8}, {"method": "PBE", "program": "our DFT code", "values": {"volume": 15.58, "a": 10.762}, "minus_measured": {"volume": 0.96, "a": 0.226}, "volume_above_measured_percent": 6.6, "vCPU_hours": 0.32, "longest_run": "Our DFT code, PBE single point (40 atoms, 3×3×3 k-mesh, spin-polarised): 17 s on 4 vCPUs (AMD EPYC)"}, {"method": "PBEsol", "program": "our DFT code", "values": {"volume": 14.89, "a": 10.6}, "minus_measured": {"volume": 0.27, "a": 0.064}, "volume_above_measured_percent": 1.8, "vCPU_hours": 0.31, "longest_run": "Our DFT code, PBEsol single point with band energies (40 atoms, 5×5×5 k-mesh, bands at 38 k-points): 17 s on 16 vCPUs (Intel Xeon)"}, {"method": "PBEsol", "program": "VASP 6.6.1", "values": {"volume": 14.92, "a": 10.607}, "minus_measured": {"volume": 0.3, "a": 0.071}, "volume_above_measured_percent": 2.0}, {"method": "revPBE", "program": "our DFT code", "values": {"volume": 15.96, "a": 10.848}, "minus_measured": {"volume": 1.34, "a": 0.312}, "volume_above_measured_percent": 9.2, "vCPU_hours": 0.33, "longest_run": "Our DFT code, revPBE single point with band energies (40 atoms, 5×5×5 k-mesh, bands at 38 k-points): 24 s on 16 vCPUs (AMD EPYC)"}, {"method": "RPBE", "program": "our DFT code", "values": {"volume": 16.11, "a": 10.882}, "minus_measured": {"volume": 1.49, "a": 0.346}, "volume_above_measured_percent": 10.2, "vCPU_hours": 0.34, "longest_run": "Our DFT code, RPBE single point with band energies (40 atoms, 5×5×5 k-mesh, bands at 38 k-points): 18 s on 16 vCPUs (Intel Xeon)"}], "GGAs with dispersion forces": [{"method": "BEEF-vdW", "program": "VASP 6.6.1", "values": {"volume": 15.91, "a": 10.838}, "minus_measured": {"volume": 1.29, "a": 0.302}, "volume_above_measured_percent": 8.9}, {"method": "optB86b-vdW", "program": "VASP 6.6.1", "values": {"volume": 15.23, "a": 10.68}, "minus_measured": {"volume": 0.61, "a": 0.144}, "volume_above_measured_percent": 4.2}, {"method": "optB88-vdW", "program": "VASP 6.6.1", "values": {"volume": 15.44, "a": 10.73}, "minus_measured": {"volume": 0.82, "a": 0.194}, "volume_above_measured_percent": 5.6}, {"method": "PBE+D3", "program": "our DFT code", "values": {"volume": 15.27, "a": 10.69}, "minus_measured": {"volume": 0.65, "a": 0.154}, "volume_above_measured_percent": 4.5, "vCPU_hours": 0.31, "longest_run": "Our DFT code, PBE+D3 single point (40 atoms, 3×3×3 k-mesh, spin-polarised): 16 s on 4 vCPUs (AMD EPYC)"}, {"method": "rev-vdW-DF2", "program": "VASP 6.6.1", "values": {"volume": 15.29, "a": 10.695}, "minus_measured": {"volume": 0.67, "a": 0.159}, "volume_above_measured_percent": 4.6}, {"method": "revPBE+D3", "program": "our DFT code", "values": {"volume": 15.35, "a": 10.708}, "minus_measured": {"volume": 0.73, "a": 0.172}, "volume_above_measured_percent": 5.0, "vCPU_hours": 0.34, "longest_run": "Our DFT code, revPBE+D3 single point with band energies (40 atoms, 5×5×5 k-mesh, bands at 38 k-points): 21 s on 16 vCPUs (AMD EPYC)"}, {"method": "rVV10", "program": "VASP 6.6.1", "values": {"volume": 15.8, "a": 10.811}, "minus_measured": {"volume": 1.18, "a": 0.275}, "volume_above_measured_percent": 8.0}, {"method": "vdW-DF-cx", "program": "VASP 6.6.1", "values": {"volume": 15.04, "a": 10.635}, "minus_measured": {"volume": 0.42, "a": 0.099}, "volume_above_measured_percent": 2.9}, {"method": "vdW-DF2", "program": "VASP 6.6.1", "values": {"volume": 16.71, "a": 11.016}, "minus_measured": {"volume": 2.09, "a": 0.48}, "volume_above_measured_percent": 14.3}, {"method": "vdW-DF3-opt2", "program": "VASP 6.6.1", "values": {"volume": 15.21, "a": 10.677}, "minus_measured": {"volume": 0.59, "a": 0.141}, "volume_above_measured_percent": 4.1}], "meta-GGAs": [{"method": "LAK", "program": "VASP 6.6.1", "values": {"volume": 15.52, "a": 10.747}, "minus_measured": {"volume": 0.9, "a": 0.211}, "volume_above_measured_percent": 6.1}, {"method": "MS2", "program": "VASP 6.6.1", "values": {"volume": 14.94, "a": 10.613}, "minus_measured": {"volume": 0.32, "a": 0.077}, "volume_above_measured_percent": 2.2}, {"method": "revTPSS", "program": "VASP 6.6.1", "values": {"volume": 15.14, "a": 10.66}, "minus_measured": {"volume": 0.52, "a": 0.124}, "volume_above_measured_percent": 3.6}, {"method": "r²SCAN", "program": "our DFT code", "values": {"volume": 14.9, "a": 10.604}, "minus_measured": {"volume": 0.28, "a": 0.068}, "volume_above_measured_percent": 1.9, "vCPU_hours": 0.83, "H100_GPU_hours": 0.00089, "longest_run": "Our DFT code, r²SCAN single point (40 atoms, 32 k-points, spin-polarised, light settings): 71 s on 4 vCPUs (AMD EPYC 7R43)"}, {"method": "r²SCAN", "program": "VASP 6.6.1", "values": {"volume": 14.94, "a": 10.612}, "minus_measured": {"volume": 0.32, "a": 0.076}, "volume_above_measured_percent": 2.2}, {"method": "r²SCAN", "program": "ABINIT 10.8.3", "values": {"volume": 14.98, "a": 10.622}, "minus_measured": {"volume": 0.36, "a": 0.086}, "volume_above_measured_percent": 2.5}, {"method": "r²SCAN+D3", "program": "our DFT code", "values": {"volume": 14.78, "a": 10.575}, "minus_measured": {"volume": 0.16, "a": 0.039}, "volume_above_measured_percent": 1.1, "vCPU_hours": 0.6, "longest_run": "Our DFT code, r²SCAN+D3 single point with band energies (40 atoms, 5×5×5 k-mesh, bands at 90 k-points): 26 s on 16 vCPUs (AMD EPYC)"}, {"method": "r²SCAN+D4", "program": "our DFT code", "values": {"volume": 14.79, "a": 10.578}, "minus_measured": {"volume": 0.17, "a": 0.042}, "volume_above_measured_percent": 1.2, "vCPU_hours": 0.67, "longest_run": "Our DFT code, r²SCAN+D4 single point with band energies (40 atoms, 5×5×5 k-mesh, bands at 90 k-points): 37 s on 16 vCPUs (AMD EPYC)"}, {"method": "r²SCAN+rVV10", "program": "our DFT code", "values": {"volume": 14.74, "a": 10.564}, "minus_measured": {"volume": 0.12, "a": 0.028}, "volume_above_measured_percent": 0.8, "vCPU_hours": 0.8, "longest_run": "Our DFT code, r²SCAN+rVV10 single point with band energies (40 atoms, 5×5×5 k-mesh, bands at 90 k-points): 46 s on 16 vCPUs (Intel Xeon)"}, {"method": "SCAN", "program": "VASP 6.6.1", "values": {"volume": 14.89, "a": 10.601}, "minus_measured": {"volume": 0.27, "a": 0.065}, "volume_above_measured_percent": 1.9}], "hybrid functionals": [{"method": "B3LYP", "program": "our DFT code", "values": {"volume": 15.25, "a": 10.685}, "minus_measured": {"volume": 0.63, "a": 0.149}, "volume_above_measured_percent": 4.3, "vCPU_hours": 2.2, "H100_GPU_hours": 0.00089, "longest_run": "Our DFT code, B3LYP relaxation (40 atoms, 3×3×3 k-mesh, 5 steps): 83 s on 32 vCPUs (AMD EPYC)"}, {"method": "HSE06", "program": "our DFT code", "values": {"volume": 14.65, "a": 10.543}, "minus_measured": {"volume": 0.03, "a": 0.007}, "volume_above_measured_percent": 0.2, "vCPU_hours": 3.0, "H100_GPU_hours": 0.00089, "longest_run": "Our DFT code, r²SCAN single point (40 atoms, 32 k-points, spin-polarised, light settings): 71 s on 4 vCPUs (AMD EPYC 7R43)"}, {"method": "HSE06", "program": "VASP 6.6.1", "values": {"volume": 14.7, "a": 10.555}, "minus_measured": {"volume": 0.08, "a": 0.019}, "volume_above_measured_percent": 0.5}, {"method": "HSE06+D3", "program": "our DFT code", "values": {"volume": 14.32, "a": 10.464}, "minus_measured": {"volume": -0.3, "a": -0.072}, "volume_above_measured_percent": -2.0, "vCPU_hours": 2.5, "longest_run": "Our DFT code, HSE06+D3 relaxation (40 atoms, 3×3×3 k-mesh, 5 steps): 1.9 min on 32 vCPUs (AMD EPYC)"}, {"method": "HSEsol", "program": "our DFT code", "values": {"volume": 14.25, "a": 10.447}, "minus_measured": {"volume": -0.37, "a": -0.089}, "volume_above_measured_percent": -2.5, "vCPU_hours": 6.7, "H100_GPU_hours": 0.00089, "longest_run": "Our DFT code, HSEsol relaxation (40 atoms, 3×3×3 k-mesh, 6 steps): 7.7 min on 32 vCPUs (AMD EPYC)"}, {"method": "PBE0", "program": "our DFT code", "values": {"volume": 14.63, "a": 10.539}, "minus_measured": {"volume": 0.01, "a": 0.003}, "volume_above_measured_percent": 0.1, "vCPU_hours": 2.9, "H100_GPU_hours": 0.00089, "longest_run": "Our DFT code, PBE0 relaxation (40 atoms, 3×3×3 k-mesh, 5 steps): 2.2 min on 32 vCPUs (AMD EPYC)"}, {"method": "r²SCAN0", "program": "our DFT code", "values": {"volume": 14.33, "a": 10.467}, "minus_measured": {"volume": -0.29, "a": -0.069}, "volume_above_measured_percent": -1.9, "vCPU_hours": 2.2, "H100_GPU_hours": 0.00089, "longest_run": "Our DFT code, r²SCAN0 relaxation (40 atoms, 3×3×3 k-mesh, 6 steps): 1.8 min on 32 vCPUs (AMD EPYC)"}, {"method": "r²SCANh", "program": "our DFT code", "values": {"volume": 14.66, "a": 10.545}, "minus_measured": {"volume": 0.04, "a": 0.009}, "volume_above_measured_percent": 0.3, "vCPU_hours": 4.1, "H100_GPU_hours": 0.00089, "longest_run": "Our DFT code, r²SCANh relaxation (40 atoms, 3×3×3 k-mesh, 6 steps): 3.8 min on 32 vCPUs (AMD EPYC)"}]}, "without_a_value": [{"methods": ["r²SCAN-L in VASP"], "why": "Our set-up doesn't run it."}, {"methods": ["OFR2 in VASP"], "why": "Our set-up doesn't run it."}]}